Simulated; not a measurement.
{"formula": "TlCr5Se8", "space_group": "C2/m", "property": "magnetic order and moments", "units": {}, "notes": ["A real order can be non-collinear, or repeat over a longer distance than any of the few arrangements that are calculated.", "A calculated order is given here only by its sort, so an antiferromagnetic one may have another pattern than the measured one.", "The measured volume is a single paper's, mostly at room temperature, and other papers' can differ from it by 1 or 2%.", "The starting structure is a measured one from the Crystallography Open Database, with 14 atoms in the primitive cell.", "The ground states with a U are in PBE+U (U = 2.8 eV on Cr).", "Each ground state has the lowest of a few collinear magnetic orders, which needn't be the real crystal's.", "A method without structure_from relaxed the crystal itself. Its time sums all of its runs on this crystal, with any search of magnetic orders. A method with structure_from starts from that ground state, whose runs its time leaves out, and so does one with relaxed_again_from, which then relaxes the crystal by its own method. Runs on elements and free atoms, which many crystals share, are mostly left out too. Machines differ, so like runs' times can differ severalfold. K-points are counted before symmetry."], "caution": "Some of these results are doubtful; see the notes after them.", "measured": [{"quantity": "magnetic order", "value": "antiferromagnetic", "conditions": "by magnetic measurements, at low temperature", "source": "Bensch et al., Journal of Solid State Chemistry, 1999"}], "calculated": {"the local density approximation": [{"method": "LDA, among collinear orders", "program": "our DFT code", "qualified_as": {"magnetic order": "undecided"}, "values": {"magnetic order": "antiferromagnetic"}, "volume_above_measured_percent": -11.4, "vCPU_hours": 9.8, "longest_run": "Our DFT code, LDA single point with band energies (28 atoms, 240 k-points, bands at 15 k-points, spin-polarised): 2.9 min on 16 vCPUs (Intel Xeon)", "notes_on_the_results": {"notes": ["Its relaxed structure has space group P1."]}}], "GGAs": [{"method": "AM05, among collinear orders", "program": "VASP 6.6.1", "qualified_as": {"magnetic order": "undecided"}, "notes": ["The ground state's runs didn't search the filling of the open d or f shell, so a state of lower energy, perhaps with a gap, may have been missed."], "values": {"magnetic order": "antiferromagnetic"}, "volume_above_measured_percent": -4.5}, {"method": "BLYP, among collinear orders", "program": "our DFT code", "values": {"magnetic order": "antiferromagnetic"}, "volume_above_measured_percent": 12.9, "vCPU_hours": 3.1, "longest_run": "Our DFT code, BLYP single point (14 atoms, 60 k-points, spin-polarised, light settings): 61 s on 4 vCPUs (Intel Xeon)"}, {"method": "PBE, among collinear orders", "program": "VASP 6.6.1", "values": {"magnetic order": "antiferromagnetic"}, "volume_above_measured_percent": 2.6}, {"method": "PBE, among collinear orders", "program": "our DFT code", "values": {"magnetic order": "antiferromagnetic"}, "volume_above_measured_percent": 2.4, "vCPU_hours": 6.4, "longest_run": "Our DFT code, PBE single point with band energies (28 atoms, 240 k-points, bands at 35 k-points, spin-polarised): 1.8 min on 16 vCPUs (Intel Xeon)"}, {"method": "PBEsol, among collinear orders", "program": "our DFT code", "values": {"magnetic order": "ferrimagnetic"}, "volume_above_measured_percent": -5.9, "vCPU_hours": 7.9, "longest_run": "Our DFT code, PBEsol relaxation (28 atoms, 240 k-points, spin-polarised, 2 steps): 2.0 min on 16 vCPUs (Intel Xeon)"}, {"method": "PBEsol, among collinear orders", "program": "VASP 6.6.1", "qualified_as": {"magnetic order": "undecided"}, "values": {"magnetic order": "ferrimagnetic"}, "volume_above_measured_percent": -5.7}, {"method": "revPBE, among collinear orders", "program": "our DFT code", "values": {"magnetic order": "antiferromagnetic"}, "volume_above_measured_percent": 8.4, "vCPU_hours": 2.9, "longest_run": "Our DFT code, revPBE single point with band energies (28 atoms, 75 k-points, bands at 83 k-points, spin-polarised): 67 s on 16 vCPUs (AMD EPYC)"}, {"method": "RPBE, among collinear orders", "program": "our DFT code", "values": {"magnetic order": "antiferromagnetic"}, "volume_above_measured_percent": 10.0, "vCPU_hours": 2.5, "longest_run": "Our DFT code, RPBE single point with band energies (28 atoms, 75 k-points, bands at 83 k-points, spin-polarised): 62 s on 16 vCPUs (AMD EPYC)"}], "GGAs with dispersion forces": [{"method": "BEEF-vdW, among collinear orders", "program": "VASP 6.6.1", "qualified_as": {"magnetic order": "undecided"}, "notes": ["The ground state's runs didn't search the filling of the open d or f shell, so a state of lower energy, perhaps with a gap, may have been missed."], "values": {"magnetic order": "ferromagnetic"}, "volume_above_measured_percent": 8.4}, {"method": "optB86b-vdW, among collinear orders", "program": "VASP 6.6.1", "qualified_as": {"magnetic order": "undecided"}, "values": {"magnetic order": "ferrimagnetic"}, "volume_above_measured_percent": -1.6}, {"method": "optB88-vdW, among collinear orders", "program": "VASP 6.6.1", "qualified_as": {"magnetic order": "undecided"}, "values": {"magnetic order": "ferrimagnetic"}, "volume_above_measured_percent": 1.4}, {"method": "PBE+D3, among collinear orders", "program": "our DFT code", "caution": "Some of these results are doubtful; see the notes after them.", "values": {"magnetic order": "antiferromagnetic"}, "volume_above_measured_percent": 1.1, "vCPU_hours": 5.5, "longest_run": "Our DFT code, PBE+D3 relaxation (28 atoms, 36 k-points, spin-polarised, 7 steps): 2.0 min on 16 vCPUs (Intel Xeon)"}, {"method": "rev-vdW-DF2, among collinear orders", "program": "VASP 6.6.1", "qualified_as": {"magnetic order": "undecided"}, "values": {"magnetic order": "ferrimagnetic"}, "volume_above_measured_percent": -1.5}, {"method": "revPBE+D3, among collinear orders", "program": "our DFT code", "qualified_as": {"magnetic order": "undecided"}, "caution": "Some of these results are doubtful; see the notes after them.", "values": {"magnetic order": "antiferromagnetic"}, "volume_above_measured_percent": 0.9, "vCPU_hours": 6.8, "longest_run": "Our DFT code, revPBE+D3 relaxation (14 atoms, 480 k-points, spin-polarised, 2 steps): 2.1 min on 16 vCPUs (Intel Xeon)"}, {"method": "rVV10, among collinear orders", "program": "VASP 6.6.1", "qualified_as": {"magnetic order": "undecided"}, "values": {"magnetic order": "ferrimagnetic"}, "volume_above_measured_percent": 3.6}, {"method": "vdW-DF-cx, among collinear orders", "program": "VASP 6.6.1", "qualified_as": {"magnetic order": "undecided"}, "values": {"magnetic order": "ferrimagnetic"}, "volume_above_measured_percent": -3.9}, {"method": "vdW-DF2, among collinear orders", "program": "VASP 6.6.1", "qualified_as": {"magnetic order": "undecided"}, "values": {"magnetic order": "ferromagnetic"}, "volume_above_measured_percent": 15.4}, {"method": "vdW-DF3-opt2, among collinear orders", "program": "VASP 6.6.1", "qualified_as": {"magnetic order": "undecided"}, "values": {"magnetic order": "ferrimagnetic"}, "volume_above_measured_percent": -2.4}], "meta-GGAs": [{"method": "LAK, among collinear orders", "program": "VASP 6.6.1", "values": {"magnetic order": "ferromagnetic"}, "volume_above_measured_percent": 10.5}, {"method": "MS2, among collinear orders", "program": "VASP 6.6.1", "qualified_as": {"magnetic order": "undecided"}, "values": {"magnetic order": "ferrimagnetic"}, "volume_above_measured_percent": 1.2}, {"method": "OFR2, among collinear orders", "program": "VASP 6.6.1", "values": {"magnetic order": "antiferromagnetic"}, "volume_above_measured_percent": -2.4}, {"method": "revTPSS, among collinear orders", "program": "VASP 6.6.1", "qualified_as": {"magnetic order": "undecided"}, "values": {"magnetic order": "ferrimagnetic"}, "volume_above_measured_percent": -1.5}, {"method": "r²SCAN+D3, among collinear orders", "program": "our DFT code", "caution": "Some of these results are doubtful; see the notes after them.", "values": {"magnetic order": "ferromagnetic"}, "volume_above_measured_percent": 2.6, "vCPU_hours": 3.4, "longest_run": "Our DFT code, r²SCAN+D3 single point (56 atoms, 36 k-points, spin-polarised, light settings): 59 s on 16 vCPUs (AMD EPYC)"}, {"method": "r²SCAN+D4, among collinear orders", "program": "our DFT code", "qualified_as": {"magnetic order": "undecided"}, "values": {"magnetic order": "ferromagnetic"}, "volume_above_measured_percent": 4.5, "vCPU_hours": 3.3, "longest_run": "Our DFT code, r²SCAN+D4 relaxation (14 atoms, 80 k-points, spin-polarised, 14 steps): 91 s on 16 vCPUs (AMD EPYC)"}, {"method": "r²SCAN+rVV10, among collinear orders", "program": "our DFT code", "values": {"magnetic order": "ferromagnetic"}, "volume_above_measured_percent": 2.5, "vCPU_hours": 2.9, "longest_run": "Our DFT code, r²SCAN+rVV10 single point (56 atoms, 36 k-points, spin-polarised, light settings): 52 s on 16 vCPUs (AMD EPYC)"}, {"method": "r²SCAN, among collinear orders", "program": "our DFT code", "values": {"magnetic order": "ferromagnetic"}, "volume_above_measured_percent": 4.7, "vCPU_hours": 3.8, "longest_run": "Our DFT code, r²SCAN single point (56 atoms, 36 k-points, spin-polarised, light settings): 1.7 min on 16 vCPUs (AMD EPYC)"}, {"method": "r²SCAN, among collinear orders", "program": "VASP 6.6.1", "values": {"magnetic order": "ferromagnetic"}, "volume_above_measured_percent": 4.8}, {"method": "r²SCAN, among collinear orders", "program": "ABINIT 10.8.3", "values": {"magnetic order": "ferromagnetic"}, "volume_above_measured_percent": 4.9}, {"method": "SCAN, among collinear orders", "program": "VASP 6.6.1", "qualified_as": {"magnetic order": "undecided"}, "values": {"magnetic order": "antiferromagnetic"}, "volume_above_measured_percent": 3.7}], "functionals with a Hubbard U": [{"method": "PBE+U, among collinear orders", "program": "our DFT code", "values": {"magnetic order": "ferromagnetic"}, "volume_above_measured_percent": 9.6, "vCPU_hours": 3.3, "longest_run": "Our DFT code, PBE+U single point (14 atoms, 40 k-points, spin-polarised): 51 s on 4 vCPUs (Intel Xeon)"}], "hybrid functionals": [{"method": "B3LYP, among a few collinear orders from r²SCAN's search", "program": "our DFT code", "values": {"magnetic order": "ferromagnetic"}, "volume_above_measured_percent": 11.6, "vCPU_hours": 14, "longest_run": "Our DFT code, B3LYP single point (28 atoms, 10 k-points, spin-polarised): 7.0 min on 32 vCPUs (Intel Xeon)"}, {"method": "HSE06+D3, among a few collinear orders from r²SCAN's search", "program": "our DFT code", "caution": "Some of these results are doubtful; see the notes after them.", "values": {"magnetic order": "ferromagnetic"}, "volume_above_measured_percent": 1.0, "vCPU_hours": 14, "longest_run": "Our DFT code, HSE06+D3 single point (28 atoms, 10 k-points, spin-polarised): 9.8 min on 32 vCPUs (Intel Xeon)"}, {"method": "HSE06, among a few collinear orders from r²SCAN's search", "program": "our DFT code", "values": {"magnetic order": "ferromagnetic"}, "volume_above_measured_percent": 5.2, "vCPU_hours": 16, "longest_run": "Our DFT code, HSE06 single point (28 atoms, 10 k-points, spin-polarised): 10 min on 32 vCPUs (AMD EPYC)"}, {"method": "HSEsol, among a few collinear orders from r²SCAN's search", "program": "our DFT code", "values": {"magnetic order": "ferromagnetic"}, "volume_above_measured_percent": 0.9, "vCPU_hours": 33, "longest_run": "Our DFT code, HSEsol relaxation (28 atoms, 10 k-points, spin-polarised, 5 steps): 19 min on 32 vCPUs (AMD EPYC)"}, {"method": "PBE0, among a few collinear orders from r²SCAN's search", "program": "our DFT code", "values": {"magnetic order": "ferromagnetic"}, "volume_above_measured_percent": 5.1, "vCPU_hours": 14, "longest_run": "Our DFT code, PBE0 single point (28 atoms, 10 k-points, spin-polarised): 11 min on 32 vCPUs (Intel Xeon)"}, {"method": "r²SCAN0, among a few collinear orders from r²SCAN's search", "program": "our DFT code", "values": {"magnetic order": "ferromagnetic"}, "volume_above_measured_percent": 5.0, "vCPU_hours": 16, "longest_run": "Our DFT code, r²SCAN0 single point (28 atoms, 10 k-points, spin-polarised): 12 min on 32 vCPUs (Intel Xeon)"}, {"method": "r²SCANh, among a few collinear orders from r²SCAN's search", "program": "our DFT code", "values": {"magnetic order": "ferromagnetic"}, "volume_above_measured_percent": 4.9, "vCPU_hours": 10, "longest_run": "Our DFT code, r²SCANh single point (28 atoms, 10 k-points, spin-polarised): 6.0 min on 32 vCPUs (AMD EPYC)"}]}, "without_a_value": [{"methods": ["r²SCAN-L in VASP"], "why": "It gave no result. The electrons settled in another state when the bands were calculated."}], "notes_on_the_results": {"notes_on_several_methods": [{"methods": ["PBEsol, among collinear orders", "optB86b-vdW, among collinear orders", "rev-vdW-DF2, among collinear orders", "rVV10, among collinear orders", "vdW-DF-cx, among collinear orders", "vdW-DF3-opt2, among collinear orders", "MS2, among collinear orders"], "note": "Its relaxed structure has space group Cm."}, {"methods": ["PBE+D3, among collinear orders", "revPBE+D3, among collinear orders", "r²SCAN+D3, among collinear orders", "HSE06+D3, among a few collinear orders from r²SCAN's search"], "note": "D3's coefficients change steeply with this crystal's size, which may have given it a false cell, energy, modulus or magnetic order."}]}}